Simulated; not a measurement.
{"formula": "CsBi4Te6", "space_group": "C2/m", "property": "cell", "units": {"volume": "Å³ per atom", "a": "Å", "b": "Å", "c": "Å", "β": "degrees"}, "notes": ["The measured volume is a single paper's, mostly at room temperature, and other papers' can differ from it by 1 or 2%.", "A calculated cell leaves out zero-point and thermal expansion, unless its method names them.", "The starting structure is a measured one from the Crystallography Open Database, with 44 atoms in the primitive cell.", "The measured cell has been carried to the calculated one's setting, which needn't be its paper's.", "A method without structure_from relaxed the crystal itself. Its time sums all of its runs on this crystal, with any search of magnetic orders. A method with structure_from starts from that ground state, whose runs its time leaves out, and so does one with relaxed_again_from, which then relaxes the crystal by its own method. Runs on elements and free atoms, which many crystals share, are mostly left out too. Machines differ, so like runs' times can differ severalfold. K-points are counted before symmetry."], "caution": "Some of these results are doubtful; see the notes after them.", "measured": [{"quantity": "volume", "value": 36.49, "conditions": "at an unlisted temperature", "source": "Lin et al., Dalton Transactions, 2016; COD 7039715"}, {"quantity": "a", "value": 51.68, "conditions": "at an unlisted temperature", "source": "Lin et al., Dalton Transactions, 2016; COD 7039715"}, {"quantity": "b", "value": 4.385, "conditions": "at an unlisted temperature", "source": "Lin et al., Dalton Transactions, 2016; COD 7039715"}, {"quantity": "c", "value": 14.458, "conditions": "at an unlisted temperature", "source": "Lin et al., Dalton Transactions, 2016; COD 7039715"}, {"quantity": "β", "value": 101.48, "conditions": "at an unlisted temperature", "source": "Lin et al., Dalton Transactions, 2016; COD 7039715"}], "calculated": {"the local density approximation": [{"method": "LDA", "program": "our DFT code", "values": {"volume": 34.94, "a": 51.033, "b": 4.344, "c": 14.157, "β": 101.56}, "minus_measured": {"volume": -1.55, "a": -0.647, "b": -0.041, "c": -0.301, "β": 0.08}, "volume_above_measured_percent": -4.2, "vCPU_hours": 2.4, "longest_run": "Our DFT code, LDA single point with band energies (44 atoms, 40 k-points, bands at 41 k-points): 2.9 min on 16 vCPUs (Intel Xeon)"}], "GGAs": [{"method": "AM05", "program": "VASP 6.6.1", "values": {"volume": 36.89, "a": 51.861, "b": 4.394, "c": 14.512, "β": 100.96}, "minus_measured": {"volume": 0.4, "a": 0.181, "b": 0.009, "c": 0.054, "β": -0.52}, "volume_above_measured_percent": 1.1}, {"method": "BLYP", "program": "our DFT code", "caution": "Some of these results are doubtful; see the notes after them.", "values": {"volume": 43.41}, "minus_measured": {"volume": 6.92}, "volume_above_measured_percent": 19.0, "vCPU_hours": 5.3, "longest_run": "Our DFT code, BLYP relaxation (44 atoms, 40 k-points, 14 steps): 7.9 min on 16 vCPUs (Intel Xeon)"}, {"method": "PBE", "program": "VASP 6.6.1", "values": {"volume": 38.71, "a": 52.756, "b": 4.462, "c": 14.726, "β": 100.65}, "minus_measured": {"volume": 2.22, "a": 1.076, "b": 0.077, "c": 0.268, "β": -0.83}, "volume_above_measured_percent": 6.1}, {"method": "PBE", "program": "our DFT code", "values": {"volume": 38.72, "a": 52.762, "b": 4.461, "c": 14.731, "β": 100.66}, "minus_measured": {"volume": 2.23, "a": 1.082, "b": 0.076, "c": 0.273, "β": -0.82}, "volume_above_measured_percent": 6.1, "vCPU_hours": 3.0, "longest_run": "Our DFT code, PBE single point with band energies (44 atoms, 40 k-points, bands at 51 k-points): 2.0 min on 16 vCPUs (AMD EPYC)"}, {"method": "PBEsol", "program": "our DFT code", "values": {"volume": 36.09, "a": 51.551, "b": 4.378, "c": 14.354, "β": 101.37}, "minus_measured": {"volume": -0.4, "a": -0.129, "b": -0.007, "c": -0.104, "β": -0.11}, "volume_above_measured_percent": -1.1, "vCPU_hours": 2.7, "longest_run": "Our DFT code, PBEsol single point with band energies (44 atoms, 40 k-points, bands at 37 k-points): 1.8 min on 16 vCPUs (AMD EPYC)"}, {"method": "PBEsol", "program": "VASP 6.6.1", "values": {"volume": 36.14, "a": 51.579, "b": 4.38, "c": 14.357, "β": 101.35}, "minus_measured": {"volume": -0.35, "a": -0.101, "b": -0.005, "c": -0.101, "β": -0.13}, "volume_above_measured_percent": -1.0}, {"method": "revPBE", "program": "our DFT code", "caution": "Some of these results are doubtful; see the notes after them.", "values": {"volume": 41.03}, "minus_measured": {"volume": 4.54}, "volume_above_measured_percent": 12.5, "vCPU_hours": 2.9, "longest_run": "Our DFT code, revPBE relaxation (44 atoms, 40 k-points, 12 steps): 3.5 min on 16 vCPUs (AMD EPYC)"}, {"method": "RPBE", "program": "our DFT code", "caution": "Some of these results are doubtful; see the notes after them.", "values": {"volume": 41.81}, "minus_measured": {"volume": 5.32}, "volume_above_measured_percent": 14.6, "vCPU_hours": 4.7, "longest_run": "Our DFT code, RPBE relaxation (44 atoms, 40 k-points, 12 steps): 6.6 min on 16 vCPUs (Intel Xeon)"}], "GGAs with dispersion forces": [{"method": "BEEF-vdW", "program": "VASP 6.6.1", "values": {"volume": 40.02, "a": 53.424, "b": 4.5, "c": 14.91, "β": 100.75}, "minus_measured": {"volume": 3.53, "a": 1.744, "b": 0.115, "c": 0.452, "β": -0.73}, "volume_above_measured_percent": 9.7}, {"method": "optB86b-vdW", "program": "VASP 6.6.1", "values": {"volume": 37.01, "a": 52.024, "b": 4.412, "c": 14.476, "β": 101.44}, "minus_measured": {"volume": 0.52, "a": 0.344, "b": 0.027, "c": 0.018, "β": -0.04}, "volume_above_measured_percent": 1.4}, {"method": "optB88-vdW", "program": "VASP 6.6.1", "values": {"volume": 37.9, "a": 52.474, "b": 4.45, "c": 14.569, "β": 101.33}, "minus_measured": {"volume": 1.41, "a": 0.794, "b": 0.065, "c": 0.111, "β": -0.15}, "volume_above_measured_percent": 3.9}, {"method": "PBE+D3", "program": "our DFT code", "values": {"volume": 36.32, "a": 51.641, "b": 4.382, "c": 14.408, "β": 101.42}, "minus_measured": {"volume": -0.17, "a": -0.039, "b": -0.003, "c": -0.05, "β": -0.06}, "volume_above_measured_percent": -0.5, "vCPU_hours": 2.1, "longest_run": "Our DFT code, PBE+D3 relaxation (44 atoms, 40 k-points, 8 steps): 2.1 min on 16 vCPUs (AMD EPYC)"}, {"method": "rev-vdW-DF2", "program": "VASP 6.6.1", "values": {"volume": 37.2, "a": 52.13, "b": 4.422, "c": 14.49, "β": 101.43}, "minus_measured": {"volume": 0.71, "a": 0.45, "b": 0.037, "c": 0.032, "β": -0.05}, "volume_above_measured_percent": 2.0}, {"method": "revPBE+D3", "program": "our DFT code", "values": {"volume": 35.75, "a": 51.315, "b": 4.349, "c": 14.384, "β": 101.47}, "minus_measured": {"volume": -0.74, "a": -0.365, "b": -0.036, "c": -0.074, "β": -0.01}, "volume_above_measured_percent": -2.0, "vCPU_hours": 3.8, "longest_run": "Our DFT code, revPBE+D3 relaxation (44 atoms, 40 k-points, 8 steps): 4.5 min on 16 vCPUs (Intel Xeon)"}, {"method": "rVV10", "program": "VASP 6.6.1", "values": {"volume": 38.71, "a": 52.901, "b": 4.492, "c": 14.625, "β": 101.42}, "minus_measured": {"volume": 2.22, "a": 1.221, "b": 0.107, "c": 0.167, "β": -0.06}, "volume_above_measured_percent": 6.1}, {"method": "vdW-DF-cx", "program": "VASP 6.6.1", "values": {"volume": 36.29, "a": 51.653, "b": 4.382, "c": 14.398, "β": 101.51}, "minus_measured": {"volume": -0.2, "a": -0.027, "b": -0.003, "c": -0.06, "β": 0.03}, "volume_above_measured_percent": -0.5}, {"method": "vdW-DF2", "program": "VASP 6.6.1", "values": {"volume": 42.52, "a": 54.737, "b": 4.619, "c": 15.062, "β": 100.72}, "minus_measured": {"volume": 6.03, "a": 3.057, "b": 0.234, "c": 0.604, "β": -0.76}, "volume_above_measured_percent": 16.5}, {"method": "vdW-DF3-opt2", "program": "VASP 6.6.1", "values": {"volume": 36.97, "a": 52.018, "b": 4.415, "c": 14.456, "β": 101.48}, "minus_measured": {"volume": 0.48, "a": 0.338, "b": 0.03, "c": -0.002, "β": 0.0}, "volume_above_measured_percent": 1.3}], "meta-GGAs": [{"method": "LAK", "program": "VASP 6.6.1", "values": {"volume": 41.28, "a": 54.463, "b": 4.542, "c": 14.89, "β": 99.45}, "minus_measured": {"volume": 4.79, "a": 2.783, "b": 0.157, "c": 0.432, "β": -2.03}, "volume_above_measured_percent": 13.1}, {"method": "MS2", "program": "VASP 6.6.1", "values": {"volume": 36.57, "a": 51.671, "b": 4.38, "c": 14.489, "β": 101.09}, "minus_measured": {"volume": 0.08, "a": -0.009, "b": -0.005, "c": 0.031, "β": -0.39}, "volume_above_measured_percent": 0.2}, {"method": "revTPSS", "program": "VASP 6.6.1", "values": {"volume": 37.19, "a": 51.942, "b": 4.39, "c": 14.641, "β": 101.35}, "minus_measured": {"volume": 0.7, "a": 0.262, "b": 0.005, "c": 0.183, "β": -0.13}, "volume_above_measured_percent": 1.9}, {"method": "r²SCAN", "program": "our DFT code", "values": {"volume": 38.24, "a": 52.559, "b": 4.43, "c": 14.709, "β": 100.77}, "minus_measured": {"volume": 1.75, "a": 0.879, "b": 0.045, "c": 0.251, "β": -0.71}, "volume_above_measured_percent": 4.8, "vCPU_hours": 4.0, "longest_run": "Our DFT code, r²SCAN single point with band energies (44 atoms, 40 k-points, bands at 37 k-points): 3.2 min on 16 vCPUs (Intel Xeon)"}, {"method": "r²SCAN", "program": "VASP 6.6.1", "values": {"volume": 38.29, "a": 52.593, "b": 4.432, "c": 14.715, "β": 100.77}, "minus_measured": {"volume": 1.8, "a": 0.913, "b": 0.047, "c": 0.257, "β": -0.71}, "volume_above_measured_percent": 4.9}, {"method": "r²SCAN+D3", "program": "our DFT code", "values": {"volume": 37.14, "a": 52.054, "b": 4.398, "c": 14.55, "β": 101.15}, "minus_measured": {"volume": 0.65, "a": 0.374, "b": 0.013, "c": 0.092, "β": -0.33}, "volume_above_measured_percent": 1.8, "vCPU_hours": 3.2, "longest_run": "Our DFT code, r²SCAN+D3 relaxation (44 atoms, 40 k-points, 8 steps): 4.0 min on 16 vCPUs (AMD EPYC)"}, {"method": "r²SCAN+D4", "program": "our DFT code", "values": {"volume": 37.5, "a": 52.212, "b": 4.408, "c": 14.606, "β": 101.02}, "minus_measured": {"volume": 1.01, "a": 0.532, "b": 0.023, "c": 0.148, "β": -0.46}, "volume_above_measured_percent": 2.8, "vCPU_hours": 3.4, "longest_run": "Our DFT code, r²SCAN+D4 relaxation (44 atoms, 40 k-points, 9 steps): 2.8 min on 16 vCPUs (AMD EPYC)"}, {"method": "r²SCAN+rVV10", "program": "our DFT code", "values": {"volume": 37.05, "a": 52.026, "b": 4.397, "c": 14.53, "β": 101.23}, "minus_measured": {"volume": 0.56, "a": 0.346, "b": 0.012, "c": 0.072, "β": -0.25}, "volume_above_measured_percent": 1.6, "vCPU_hours": 3.9, "longest_run": "Our DFT code, r²SCAN+rVV10 relaxation (44 atoms, 40 k-points, 9 steps): 3.8 min on 16 vCPUs (AMD EPYC)"}, {"method": "SCAN", "program": "VASP 6.6.1", "values": {"volume": 37.23, "a": 52.104, "b": 4.418, "c": 14.494, "β": 100.89}, "minus_measured": {"volume": 0.74, "a": 0.424, "b": 0.033, "c": 0.036, "β": -0.59}, "volume_above_measured_percent": 2.0}], "hybrid functionals": [{"method": "B3LYP", "program": "our DFT code", "caution": "Some of these results are doubtful; see the notes after them.", "values": {"volume": 41.96}, "minus_measured": {"volume": 5.47}, "volume_above_measured_percent": 15.0, "vCPU_hours": 15, "longest_run": "Our DFT code, B3LYP relaxation (44 atoms, 5 k-points, 12 steps): 15 min on 32 vCPUs (Intel Xeon)"}, {"method": "HSE06", "program": "our DFT code", "values": {"volume": 37.9, "a": 52.313, "b": 4.409, "c": 14.696, "β": 100.27}, "minus_measured": {"volume": 1.41, "a": 0.633, "b": 0.024, "c": 0.238, "β": -1.21}, "volume_above_measured_percent": 3.9, "vCPU_hours": 9.7, "longest_run": "Our DFT code, HSE06 relaxation (44 atoms, 5 k-points, 8 steps): 4.0 min on 32 vCPUs (AMD EPYC)"}, {"method": "HSE06+D3", "program": "our DFT code", "values": {"volume": 34.8, "a": 50.925, "b": 4.314, "c": 14.219, "β": 101.41}, "minus_measured": {"volume": -1.69, "a": -0.755, "b": -0.071, "c": -0.239, "β": -0.07}, "volume_above_measured_percent": -4.6, "vCPU_hours": 10, "longest_run": "Our DFT code, r²SCAN+rVV10 relaxation (44 atoms, 80 k-points, 8 steps): 4.8 min on 16 vCPUs (Intel Xeon)"}, {"method": "HSEsol", "program": "our DFT code", "values": {"volume": 36.15, "a": 51.57, "b": 4.361, "c": 14.404, "β": 100.88}, "minus_measured": {"volume": -0.34, "a": -0.11, "b": -0.024, "c": -0.054, "β": -0.6}, "volume_above_measured_percent": -0.9, "vCPU_hours": 349, "longest_run": "Our DFT code, HSEsol single point with band energies, unfinished (44 atoms, 10 k-points, bands at 3 k-points): 10 h on 32 vCPUs (AMD EPYC)"}, {"method": "PBE0", "program": "our DFT code", "values": {"volume": 38.0, "a": 52.354, "b": 4.404, "c": 14.734, "β": 100.09}, "minus_measured": {"volume": 1.51, "a": 0.674, "b": 0.019, "c": 0.276, "β": -1.39}, "volume_above_measured_percent": 4.2, "vCPU_hours": 9.2, "longest_run": "Our DFT code, PBE0 relaxation (44 atoms, 5 k-points, 9 steps): 6.0 min on 32 vCPUs (AMD EPYC)"}, {"method": "r²SCAN0", "program": "our DFT code", "values": {"volume": 37.82, "a": 52.337, "b": 4.393, "c": 14.713, "β": 100.34}, "minus_measured": {"volume": 1.33, "a": 0.657, "b": 0.008, "c": 0.255, "β": -1.14}, "volume_above_measured_percent": 3.6, "vCPU_hours": 9.2, "longest_run": "Our DFT code, r²SCAN0 relaxation (44 atoms, 5 k-points, 8 steps): 4.3 min on 32 vCPUs (AMD EPYC)"}, {"method": "r²SCANh", "program": "our DFT code", "values": {"volume": 38.1, "a": 52.445, "b": 4.414, "c": 14.736, "β": 100.58}, "minus_measured": {"volume": 1.61, "a": 0.765, "b": 0.029, "c": 0.278, "β": -0.9}, "volume_above_measured_percent": 4.4, "vCPU_hours": 6.9, "longest_run": "Our DFT code, r²SCAN relaxation (44 atoms, 40 k-points, 7 steps): 2.9 min on 16 vCPUs (AMD EPYC)"}]}, "without_a_value": [{"methods": ["HSE06 in VASP"], "why": "It gave no result. The cell is over our size limit for HSE06 in VASP, which counts its volume, electrons and k-points."}, {"methods": ["r²SCAN in ABINIT", "r²SCAN-L in VASP"], "why": "It gave no result. It was stopped before it finished."}, {"methods": ["OFR2 in VASP"], "why": "Our set-up doesn't run it."}], "notes_on_the_results": {"notes_on_several_methods": [{"methods": ["BLYP", "revPBE", "RPBE", "B3LYP"], "note": "Its relaxation moved far from the starting structure, so its bonding may differ from the real crystal's."}]}}